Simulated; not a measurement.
{"formula": "CrB2", "space_group": "P6/mmm", "property": "cell", "units": {"volume": "Å³ per atom", "a": "Å", "c": "Å"}, "notes": ["The measured volume is a single paper's, mostly at room temperature, and other papers' can differ from it by 1 or 2%.", "A calculated cell leaves out zero-point and thermal expansion, unless its method names them.", "The starting structure is a measured one from the Crystallography Open Database, with 3 atoms in the primitive cell.", "Each ground state has the lowest of a few collinear magnetic orders, which needn't be the real crystal's.", "A method without structure_from relaxed the crystal itself. Its time sums all of its runs on this crystal, with any search of magnetic orders. A method with structure_from starts from that ground state, whose runs its time leaves out, and so does one with relaxed_again_from, which then relaxes the crystal by its own method. Runs on elements and free atoms, which many crystals share, are mostly left out too. Machines differ, so like runs' times can differ severalfold. K-points are counted before symmetry."], "measured": [{"quantity": "volume", "value": 7.82, "conditions": "at an unlisted temperature", "source": "Post et al., Acta Metallurgica, 1954; COD 1510641"}, {"quantity": "a", "value": 2.97, "conditions": "at an unlisted temperature", "source": "Post et al., Acta Metallurgica, 1954; COD 1510641"}, {"quantity": "c", "value": 3.07, "conditions": "at an unlisted temperature", "source": "Post et al., Acta Metallurgica, 1954; COD 1510641"}], "calculated": {"learned potentials": [{"method": "MACE-MPA-0 (a learned potential that was trained on PBE), at its own relaxed structure and not DFT's", "program": "UPET 0.3.1; MACE 0.3.16; ASE 3.30", "calculation": "a look by learned potentials", "values": {"volume": 7.52}, "minus_measured": {"volume": -0.3}, "vCPU_hours": 0.36, "longest_run": "The learned potentials MACE-MPA-0, PET-MAD, PET-OMat and PET-OMATPES, relaxation in each (12 atoms): 28 s on 4 vCPUs (AMD EPYC)", "time_is_shared_with": ["PET-OMATPES", "PET-OMat"]}, {"method": "PET-OMat (a learned potential that was trained on PBE), at its own relaxed structure and not DFT's", "program": "UPET 0.3.1; MACE 0.3.16; ASE 3.30", "calculation": "a look by learned potentials", "values": {"volume": 7.56}, "minus_measured": {"volume": -0.26}, "vCPU_hours": 0.36, "longest_run": "The learned potentials MACE-MPA-0, PET-MAD, PET-OMat and PET-OMATPES, relaxation in each (12 atoms): 28 s on 4 vCPUs (AMD EPYC)", "time_is_shared_with": ["PET-OMATPES", "MACE-MPA-0"]}, {"method": "PET-OMATPES (a learned potential that was trained on r²SCAN), at its own relaxed structure and not DFT's", "program": "UPET 0.3.1; MACE 0.3.16; ASE 3.30", "calculation": "a look by learned potentials", "values": {"volume": 7.88}, "minus_measured": {"volume": 0.06}, "vCPU_hours": 0.36, "longest_run": "The learned potentials MACE-MPA-0, PET-MAD, PET-OMat and PET-OMATPES, relaxation in each (12 atoms): 28 s on 4 vCPUs (AMD EPYC)", "time_is_shared_with": ["PET-OMat", "MACE-MPA-0"]}], "the local density approximation": [{"method": "LDA", "program": "our DFT code", "values": {"volume": 7.17, "a": 2.952, "c": 2.85}, "minus_measured": {"volume": -0.65, "a": -0.018, "c": -0.22}, "volume_above_measured_percent": -8.3, "magnetic_order": "antiferromagnetic, undecided", "vCPU_hours": 0.89, "longest_run": "Our DFT code, LDA single point (6 atoms, 5,808 k-points, spin-polarised): 39 s on 4 vCPUs (Intel Xeon)"}], "GGAs": [{"method": "AM05", "program": "VASP 6.6.1", "values": {"volume": 7.34, "a": 2.982, "c": 2.86}, "minus_measured": {"volume": -0.48, "a": 0.012, "c": -0.21}, "volume_above_measured_percent": -6.1, "magnetic_order": "antiferromagnetic"}, {"method": "BLYP", "program": "our DFT code", "values": {"volume": 7.99, "a": 2.971, "c": 3.135}, "minus_measured": {"volume": 0.17, "a": 0.001, "c": 0.065}, "volume_above_measured_percent": 2.2, "magnetic_order": "antiferromagnetic", "vCPU_hours": 0.33, "longest_run": "Our DFT code, BLYP relaxation (6 atoms, 792 k-points, spin-polarised, 5 steps): 26 s on 4 vCPUs (Intel Xeon)"}, {"method": "PBE", "program": "VASP 6.6.1", "values": {"volume": 7.69, "a": 2.955, "c": 3.051}, "minus_measured": {"volume": -0.13, "a": -0.015, "c": -0.019}, "volume_above_measured_percent": -1.6, "magnetic_order": "antiferromagnetic"}, {"method": "PBE", "program": "our DFT code", "values": {"volume": 7.68, "a": 2.956, "c": 3.047}, "minus_measured": {"volume": -0.14, "a": -0.014, "c": -0.023}, "volume_above_measured_percent": -1.7, "magnetic_order": "antiferromagnetic", "vCPU_hours": 1.3, "longest_run": "Our DFT code, PBE single point (12 atoms, 3,168 k-points, spin-polarised): 54 s on 16 vCPUs (AMD EPYC)"}, {"method": "PBEsol", "program": "our DFT code", "values": {"volume": 7.47, "a": 2.939, "c": 2.997}, "minus_measured": {"volume": -0.35, "a": -0.031, "c": -0.073}, "volume_above_measured_percent": -4.4, "magnetic_order": "antiferromagnetic", "vCPU_hours": 1.6, "longest_run": "Our DFT code, PBEsol single point (6 atoms, 6,912 k-points, spin-polarised): 91 s on 4 vCPUs (Intel Xeon)"}, {"method": "PBEsol", "program": "VASP 6.6.1", "values": {"volume": 7.43, "a": 2.958, "c": 2.943}, "minus_measured": {"volume": -0.39, "a": -0.012, "c": -0.127}, "volume_above_measured_percent": -4.9, "magnetic_order": "antiferromagnetic"}, {"method": "revPBE", "program": "our DFT code", "values": {"volume": 7.83, "a": 2.971, "c": 3.073}, "minus_measured": {"volume": 0.01, "a": 0.001, "c": 0.003}, "volume_above_measured_percent": 0.2, "magnetic_order": "antiferromagnetic", "vCPU_hours": 1.2, "longest_run": "Our DFT code, revPBE single point (12 atoms, 3,168 k-points, spin-polarised): 73 s on 16 vCPUs (AMD EPYC)"}, {"method": "RPBE", "program": "our DFT code", "values": {"volume": 7.88, "a": 2.976, "c": 3.081}, "minus_measured": {"volume": 0.06, "a": 0.006, "c": 0.011}, "volume_above_measured_percent": 0.8, "magnetic_order": "antiferromagnetic", "vCPU_hours": 0.65, "longest_run": "Our DFT code, RPBE relaxation (6 atoms, 792 k-points, spin-polarised, 5 steps): 66 s on 4 vCPUs (Intel Xeon)"}], "GGAs with dispersion forces": [{"method": "BEEF-vdW", "program": "VASP 6.6.1", "values": {"volume": 7.74, "a": 2.961, "c": 3.06}, "minus_measured": {"volume": -0.08, "a": -0.009, "c": -0.01}, "volume_above_measured_percent": -0.9, "magnetic_order": "antiferromagnetic"}, {"method": "optB86b-vdW", "program": "VASP 6.6.1", "values": {"volume": 7.64, "a": 2.95, "c": 3.039}, "minus_measured": {"volume": -0.18, "a": -0.02, "c": -0.031}, "volume_above_measured_percent": -2.3, "magnetic_order": "antiferromagnetic"}, {"method": "optB88-vdW", "program": "VASP 6.6.1", "values": {"volume": 7.73, "a": 2.953, "c": 3.072}, "minus_measured": {"volume": -0.09, "a": -0.017, "c": 0.002}, "volume_above_measured_percent": -1.1, "magnetic_order": "antiferromagnetic"}, {"method": "PBE+D3", "program": "our DFT code", "values": {"volume": 7.47, "a": 2.932, "c": 3.01}, "minus_measured": {"volume": -0.35, "a": -0.038, "c": -0.06}, "volume_above_measured_percent": -4.4, "magnetic_order": "antiferromagnetic", "vCPU_hours": 1.4, "longest_run": "Our DFT code, PBE+D3 single point (12 atoms, 3,456 k-points, spin-polarised): 48 s on 16 vCPUs (AMD EPYC)"}, {"method": "rev-vdW-DF2", "program": "VASP 6.6.1", "values": {"volume": 7.63, "a": 2.949, "c": 3.038}, "minus_measured": {"volume": -0.19, "a": -0.021, "c": -0.032}, "volume_above_measured_percent": -2.4, "magnetic_order": "antiferromagnetic"}, {"method": "revPBE+D3", "program": "our DFT code", "values": {"volume": 7.38, "a": 2.923, "c": 2.992}, "minus_measured": {"volume": -0.44, "a": -0.047, "c": -0.078}, "volume_above_measured_percent": -5.6, "magnetic_order": "antiferromagnetic", "vCPU_hours": 2.3, "longest_run": "Our DFT code, revPBE+D3 single point with band energies (12 atoms, 3,456 k-points, bands at 390 k-points, spin-polarised): 85 s on 16 vCPUs (AMD EPYC)"}, {"method": "rVV10", "program": "VASP 6.6.1", "values": {"volume": 7.73, "a": 2.955, "c": 3.066}, "minus_measured": {"volume": -0.09, "a": -0.015, "c": -0.004}, "volume_above_measured_percent": -1.2, "magnetic_order": "antiferromagnetic"}, {"method": "vdW-DF-cx", "program": "VASP 6.6.1", "values": {"volume": 7.59, "a": 2.95, "c": 3.022}, "minus_measured": {"volume": -0.23, "a": -0.02, "c": -0.048}, "volume_above_measured_percent": -2.9, "magnetic_order": "antiferromagnetic"}, {"method": "vdW-DF2", "program": "VASP 6.6.1", "values": {"volume": 8.03, "a": 2.972, "c": 3.15}, "minus_measured": {"volume": 0.21, "a": 0.002, "c": 0.08}, "volume_above_measured_percent": 2.7, "magnetic_order": "antiferromagnetic"}, {"method": "vdW-DF3-opt2", "program": "VASP 6.6.1", "values": {"volume": 7.6, "a": 2.945, "c": 3.033}, "minus_measured": {"volume": -0.22, "a": -0.025, "c": -0.037}, "volume_above_measured_percent": -2.8, "magnetic_order": "antiferromagnetic"}], "meta-GGAs": [{"method": "LAK", "program": "VASP 6.6.1", "values": {"volume": 8.03, "a": 2.991, "c": 3.112}, "minus_measured": {"volume": 0.21, "a": 0.021, "c": 0.042}, "volume_above_measured_percent": 2.8, "magnetic_order": "ferromagnetic, undecided"}, {"method": "MS2", "program": "VASP 6.6.1", "notes": ["In our tests on magnetic metals, MS2's runs in VASP on one structure settled in states up to 0.17 eV per atom apart."], "values": {"volume": 7.72, "a": 2.948, "c": 3.079}, "minus_measured": {"volume": -0.1, "a": -0.022, "c": 0.009}, "volume_above_measured_percent": -1.2, "magnetic_order": "antiferromagnetic"}, {"method": "revTPSS", "program": "VASP 6.6.1", "values": {"volume": 7.56, "a": 2.947, "c": 3.015}, "minus_measured": {"volume": -0.26, "a": -0.023, "c": -0.055}, "volume_above_measured_percent": -3.3, "magnetic_order": "antiferromagnetic"}, {"method": "r²SCAN", "program": "our DFT code", "values": {"volume": 7.82, "a": 2.964, "c": 3.082}, "minus_measured": {"volume": 0.0, "a": -0.006, "c": 0.012}, "volume_above_measured_percent": 0.0, "magnetic_order": "antiferromagnetic", "vCPU_hours": 0.73, "longest_run": "Our DFT code, r²SCAN relaxation (6 atoms, 882 k-points, spin-polarised, 5 steps): 82 s on 4 vCPUs (Intel Xeon)"}, {"method": "r²SCAN", "program": "VASP 6.6.1", "values": {"volume": 7.83, "a": 2.964, "c": 3.086}, "minus_measured": {"volume": 0.01, "a": -0.006, "c": 0.016}, "volume_above_measured_percent": 0.2, "magnetic_order": "antiferromagnetic"}, {"method": "r²SCAN", "program": "ABINIT 10.8.3", "values": {"volume": 7.82, "a": 2.965, "c": 3.081}, "minus_measured": {"volume": 0.0, "a": -0.005, "c": 0.011}, "volume_above_measured_percent": 0.0, "magnetic_order": "antiferromagnetic"}, {"method": "r²SCAN+D3", "program": "our DFT code", "values": {"volume": 7.71, "a": 2.953, "c": 3.061}, "minus_measured": {"volume": -0.11, "a": -0.017, "c": -0.009}, "volume_above_measured_percent": -1.4, "magnetic_order": "antiferromagnetic", "vCPU_hours": 0.77, "longest_run": "Our DFT code, r²SCAN+D3 single point (6 atoms, 1,848 k-points, spin-polarised): 45 s on 4 vCPUs (Intel Xeon)"}, {"method": "r²SCAN+D4", "program": "our DFT code", "values": {"volume": 7.72, "a": 2.955, "c": 3.062}, "minus_measured": {"volume": -0.1, "a": -0.015, "c": -0.008}, "volume_above_measured_percent": -1.3, "magnetic_order": "antiferromagnetic", "vCPU_hours": 0.6, "longest_run": "Our DFT code, r²SCAN+D4 relaxation (6 atoms, 882 k-points, spin-polarised, 6 steps): 51 s on 4 vCPUs (Intel Xeon)"}, {"method": "r²SCAN+rVV10", "program": "our DFT code", "values": {"volume": 7.78, "a": 2.961, "c": 3.072}, "minus_measured": {"volume": -0.04, "a": -0.009, "c": 0.002}, "volume_above_measured_percent": -0.5, "magnetic_order": "antiferromagnetic", "vCPU_hours": 1.0, "longest_run": "Our DFT code, r²SCAN+rVV10 relaxation (6 atoms, 810 k-points, spin-polarised, 7 steps): 51 s on 16 vCPUs (AMD EPYC)"}, {"method": "SCAN", "program": "VASP 6.6.1", "values": {"volume": 7.76, "a": 2.954, "c": 3.081}, "minus_measured": {"volume": -0.06, "a": -0.016, "c": 0.011}, "volume_above_measured_percent": -0.7, "magnetic_order": "antiferromagnetic"}], "hybrid functionals": [{"method": "B3LYP", "program": "our DFT code", "values": {"volume": 8.12, "a": 2.989, "c": 3.146}, "minus_measured": {"volume": 0.3, "a": 0.019, "c": 0.076}, "volume_above_measured_percent": 3.8, "magnetic_order": "ferromagnetic, undecided", "vCPU_hours": 10, "longest_run": "Our DFT code, B3LYP relaxation (6 atoms, 540 k-points, spin-polarised, 6 steps): 18 min on 16 vCPUs (AMD EPYC)"}, {"method": "HSE06", "program": "our DFT code", "values": {"volume": 7.93, "a": 2.982, "c": 3.089}, "minus_measured": {"volume": 0.11, "a": 0.012, "c": 0.019}, "volume_above_measured_percent": 1.5, "magnetic_order": "ferromagnetic, undecided", "vCPU_hours": 6.9, "longest_run": "Our DFT code, HSE06 relaxation (6 atoms, 540 k-points, spin-polarised, 6 steps): 12 min on 16 vCPUs (AMD EPYC)"}, {"method": "HSE06+D3", "program": "our DFT code", "values": {"volume": 7.67, "a": 2.956, "c": 3.04}, "minus_measured": {"volume": -0.15, "a": -0.014, "c": -0.03}, "volume_above_measured_percent": -1.9, "magnetic_order": "ferromagnetic, undecided", "vCPU_hours": 6.8, "longest_run": "Our DFT code, HSE06+D3 relaxation (6 atoms, 540 k-points, spin-polarised, 5 steps): 10 min on 16 vCPUs (AMD EPYC)"}, {"method": "HSEsol", "program": "our DFT code", "values": {"volume": 7.75, "a": 2.969, "c": 3.046}, "minus_measured": {"volume": -0.07, "a": -0.001, "c": -0.024}, "volume_above_measured_percent": -0.8, "magnetic_order": "ferromagnetic, undecided", "vCPU_hours": 7.3, "longest_run": "Our DFT code, HSEsol relaxation (6 atoms, 540 k-points, spin-polarised, 5 steps): 12 min on 16 vCPUs (AMD EPYC)"}, {"method": "PBE0", "program": "our DFT code", "values": {"volume": 7.92, "a": 2.982, "c": 3.086}, "minus_measured": {"volume": 0.1, "a": 0.012, "c": 0.016}, "volume_above_measured_percent": 1.3, "magnetic_order": "ferromagnetic, undecided", "vCPU_hours": 11, "longest_run": "Our DFT code, PBE0 relaxation (6 atoms, 540 k-points, spin-polarised, 6 steps): 20 min on 16 vCPUs (AMD EPYC)"}, {"method": "r²SCAN0", "program": "our DFT code", "values": {"volume": 7.95, "a": 2.981, "c": 3.1}, "minus_measured": {"volume": 0.13, "a": 0.011, "c": 0.03}, "volume_above_measured_percent": 1.7, "magnetic_order": "ferromagnetic, undecided", "vCPU_hours": 8.7, "longest_run": "Our DFT code, r²SCAN0 relaxation (6 atoms, 540 k-points, spin-polarised, 6 steps): 7.2 min on 16 vCPUs (AMD EPYC)"}, {"method": "r²SCANh", "program": "our DFT code", "values": {"volume": 7.93, "a": 2.973, "c": 3.107}, "minus_measured": {"volume": 0.11, "a": 0.003, "c": 0.037}, "volume_above_measured_percent": 1.4, "magnetic_order": "antiferromagnetic, undecided", "vCPU_hours": 6.8, "longest_run": "Our DFT code, r²SCANh relaxation (6 atoms, 540 k-points, spin-polarised, 6 steps): 11 min on 16 vCPUs (AMD EPYC)"}]}, "without_a_value": [{"methods": ["PBE+U in our DFT code"], "why": "Our set-up doesn't run it: PBE+U's Hubbard U and elements' energies were fitted to oxides, and don't hold in an alloy."}, {"methods": ["r²SCAN-L in VASP"], "why": "It gave no result. The electrons settled in another state when the bands were calculated."}, {"methods": ["OFR2 in VASP"], "why": "Our set-up doesn't run it."}]}